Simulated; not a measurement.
{"formula": "Na3AlF6", "space_group": "P2_1/c", "property": "permittivity and refractive index", "units": {}, "notes": ["An index that is measured with visible or near-infrared light lies above its long-wavelength limit, and the more so the nearer the light is to the gap.", "The starting structure is a measured one from the Crystallography Open Database, with 20 atoms in the primitive cell.", "A method without structure_from relaxed the crystal itself. Its time sums all of its runs on this crystal, with any search of magnetic orders. A method with structure_from starts from that ground state, whose runs its time leaves out, and so does one with relaxed_again_from, which then relaxes the crystal by its own method. Runs on elements and free atoms, which many crystals share, are mostly left out too. Machines differ, so like runs' times can differ severalfold. K-points are counted before symmetry."], "notes_on_several_methods": [{"methods": ["B3LYP, of the electrons alone, at long wavelengths", "HSE06+D3, of the electrons alone, at long wavelengths", "HSE06, of the electrons alone, at long wavelengths", "HSEsol, of the electrons alone, at long wavelengths", "PBE0, of the electrons alone, at long wavelengths", "r²SCAN0, of the electrons alone, at long wavelengths", "r²SCANh, of the electrons alone, at long wavelengths"], "note": "The force constants come from a coarser k-mesh than usual, and are corrected by the change that r²SCAN shows between the two."}], "measured": [{"quantity": "refractive index along b", "value": 1.338, "conditions": "for visible light polarised along b", "source": "quoted by Fleischer et al., U.S. Geological Survey Bulletin 1627, 1984", "remark": "In this crystal's measurements, a, b and c should be those of about 5.41, 5.59 and 9.45 Å. They haven't been renamed to suit the calculated cell, which may name its axes otherwise, as may the papers."}], "calculated": {"the local density approximation": [{"method": "LDA, of the electrons alone, at long wavelengths", "program": "our DFT code", "structure_from": "LDA", "calculation": "the dielectric response", "qualified_as": {"refractive index": "not at the measured wavelength"}, "values": {"refractive index": 1.4}, "details": {"refractive index": "a mean over directions, with 1.4 along a, 1.39 across it in the plane of a and b, and 1.4 normal to that of the calculated P2_1/c cell"}, "vCPU_hours": 0.32, "longest_run": "Our DFT code, LDA DFPT Γ-point phonons, permittivity and Born charges with their ground state (20 atoms, 48 k-points): 73 s on 16 vCPUs (AMD EPYC)"}], "GGAs": [{"method": "BLYP, of the electrons alone, at long wavelengths", "program": "our DFT code", "structure_from": "BLYP", "calculation": "the dielectric response", "qualified_as": {"refractive index": "not at the measured wavelength"}, "values": {"refractive index": 1.36}, "vCPU_hours": 0.51, "longest_run": "Our DFT code, BLYP DFPT Γ-point phonons, permittivity and Born charges with their ground state (20 atoms, 36 k-points): 1.9 min on 16 vCPUs (AMD EPYC)"}, {"method": "PBE, of the electrons alone, at long wavelengths", "program": "our DFT code", "structure_from": "PBE", "calculation": "the dielectric response", "qualified_as": {"refractive index": "not at the measured wavelength"}, "values": {"refractive index": 1.37}, "vCPU_hours": 0.37, "longest_run": "Our DFT code, PBE DFPT Γ-point phonons, permittivity and Born charges with their ground state (20 atoms, 36 k-points): 84 s on 16 vCPUs (AMD EPYC)"}, {"method": "PBEsol, of the electrons alone, at long wavelengths", "program": "our DFT code", "structure_from": "PBEsol", "calculation": "the dielectric response", "qualified_as": {"refractive index": "not at the measured wavelength"}, "values": {"refractive index": 1.38}, "vCPU_hours": 0.32, "longest_run": "Our DFT code, PBEsol DFPT Γ-point phonons, permittivity and Born charges with their ground state (20 atoms, 36 k-points): 72 s on 16 vCPUs (AMD EPYC)"}, {"method": "revPBE, of the electrons alone, at long wavelengths", "program": "our DFT code", "structure_from": "revPBE", "calculation": "the dielectric response", "qualified_as": {"refractive index": "not at the measured wavelength"}, "values": {"refractive index": 1.36}, "details": {"refractive index": "a mean over directions, with 1.36 along a, 1.35 across it in the plane of a and b, and 1.36 normal to that of the calculated P2_1/c cell"}, "vCPU_hours": 0.32, "longest_run": "Our DFT code, revPBE DFPT Γ-point phonons, permittivity and Born charges with their ground state (20 atoms, 36 k-points): 71 s on 16 vCPUs (AMD EPYC)"}, {"method": "RPBE, of the electrons alone, at long wavelengths", "program": "our DFT code", "structure_from": "RPBE", "calculation": "the dielectric response", "qualified_as": {"refractive index": "not at the measured wavelength"}, "values": {"refractive index": 1.35}, "vCPU_hours": 0.32, "longest_run": "Our DFT code, RPBE DFPT Γ-point phonons, permittivity and Born charges with their ground state (20 atoms, 36 k-points): 72 s on 16 vCPUs (AMD EPYC)"}], "GGAs with dispersion forces": [{"method": "PBE+D3, of the electrons alone, at long wavelengths", "program": "our DFT code", "structure_from": "PBE+D3", "calculation": "the dielectric response", "qualified_as": {"refractive index": "not at the measured wavelength"}, "values": {"refractive index": 1.38}, "vCPU_hours": 0.31, "longest_run": "Our DFT code, PBE+D3 DFPT Γ-point phonons, permittivity and Born charges with their ground state (20 atoms, 36 k-points): 69 s on 16 vCPUs (AMD EPYC)"}, {"method": "revPBE+D3, of the electrons alone, at long wavelengths", "program": "our DFT code", "structure_from": "revPBE+D3", "calculation": "the dielectric response", "qualified_as": {"refractive index": "not at the measured wavelength"}, "values": {"refractive index": 1.37}, "vCPU_hours": 1.1, "longest_run": "Our DFT code, revPBE+D3 DFPT Γ-point phonons, permittivity and Born charges with their ground state (20 atoms, 36 k-points): 4.0 min on 16 vCPUs (Intel Xeon)"}], "meta-GGAs": [{"method": "r²SCAN+D3, of the electrons alone, at long wavelengths", "program": "our DFT code", "structure_from": "r²SCAN+D3", "calculation": "the dielectric response", "qualified_as": {"refractive index": "not at the measured wavelength"}, "values": {"refractive index": 1.36}, "vCPU_hours": 0.66, "longest_run": "Our DFT code, r²SCAN+D3 DFPT Γ-point phonons, permittivity and Born charges with their ground state (20 atoms, 36 k-points): 2.5 min on 16 vCPUs (AMD EPYC)"}, {"method": "r²SCAN, of the electrons alone, at long wavelengths", "program": "our DFT code", "structure_from": "r²SCAN", "calculation": "the dielectric response", "qualified_as": {"refractive index": "not at the measured wavelength"}, "values": {"refractive index": 1.36}, "vCPU_hours": 0.79, "longest_run": "Our DFT code, r²SCAN DFPT Γ-point phonons, permittivity and Born charges with their ground state (20 atoms, 36 k-points): 3.0 min on 16 vCPUs (AMD EPYC)"}, {"method": "r²SCAN, of the electrons alone, at long wavelengths", "program": "VASP 6.6.1", "structure_from": "r²SCAN", "calculation": "the dielectric response", "qualified_as": {"refractive index": "not at the measured wavelength"}, "notes": ["VASP calculated the response to a field from finite fields, and the vibrations at Γ from displacements in r²SCAN, for the crystal as our DFT code relaxed it."], "values": {"refractive index": 1.35}}, {"method": "r²SCAN, of the electrons alone, at long wavelengths", "program": "our DFT code", "structure_from": "r²SCAN+rVV10", "calculation": "the dielectric response", "qualified_as": {"refractive index": "not at the measured wavelength"}, "values": {"refractive index": 1.36}, "vCPU_hours": 6.3, "longest_run": "Our DFT code, r²SCAN+rVV10 finite-difference Γ-point phonons with their ground state (20 atoms, 36 k-points): 23 min on 16 vCPUs (AMD EPYC)"}, {"method": "r²SCAN, of the electrons alone, at long wavelengths", "program": "our DFT code", "structure_from": "r²SCAN+D4", "calculation": "the dielectric response", "qualified_as": {"refractive index": "not at the measured wavelength"}, "values": {"refractive index": 1.36}, "vCPU_hours": 1.4, "longest_run": "Our DFT code, r²SCAN+D4 finite-difference Γ-point phonons with their ground state (20 atoms, 36 k-points): 4.5 min on 16 vCPUs (AMD EPYC)"}], "hybrid functionals": [{"method": "B3LYP, of the electrons alone, at long wavelengths", "program": "our DFT code", "structure_from": "B3LYP", "calculation": "the dielectric response", "qualified_as": {"refractive index": "not at the measured wavelength"}, "values": {"refractive index": 1.34}, "vCPU_hours": 5.9, "longest_run": "Our DFT code, B3LYP DFPT Γ-point phonons with their ground state (20 atoms, 18 k-points): 14 min on 16 vCPUs (AMD EPYC)"}, {"method": "HSE06+D3, of the electrons alone, at long wavelengths", "program": "our DFT code", "structure_from": "HSE06+D3", "calculation": "the dielectric response", "qualified_as": {"refractive index": "not at the measured wavelength"}, "values": {"refractive index": 1.35}, "vCPU_hours": 8.2, "longest_run": "Our DFT code, HSE06+D3 DFPT Γ-point phonons with their ground state (20 atoms, 24 k-points): 24 min on 16 vCPUs (AMD EPYC)"}, {"method": "HSE06, of the electrons alone, at long wavelengths", "program": "our DFT code", "structure_from": "HSE06", "calculation": "the dielectric response", "qualified_as": {"refractive index": "not at the measured wavelength"}, "values": {"refractive index": 1.34}, "vCPU_hours": 6.3, "longest_run": "Our DFT code, HSE06 DFPT Γ-point phonons with their ground state (20 atoms, 18 k-points): 18 min on 16 vCPUs (AMD EPYC)"}, {"method": "HSEsol, of the electrons alone, at long wavelengths", "program": "our DFT code", "structure_from": "HSEsol", "calculation": "the dielectric response", "qualified_as": {"refractive index": "not at the measured wavelength"}, "values": {"refractive index": 1.35}, "vCPU_hours": 5.8, "longest_run": "Our DFT code, HSEsol DFPT Γ-point phonons with their ground state (20 atoms, 18 k-points): 14 min on 16 vCPUs (AMD EPYC)"}, {"method": "PBE0, of the electrons alone, at long wavelengths", "program": "our DFT code", "structure_from": "PBE0", "calculation": "the dielectric response", "qualified_as": {"refractive index": "not at the measured wavelength"}, "values": {"refractive index": 1.34}, "vCPU_hours": 7.0, "longest_run": "Our DFT code, PBE0 DFPT Γ-point phonons with their ground state (20 atoms, 18 k-points): 17 min on 16 vCPUs (AMD EPYC)"}, {"method": "r²SCAN0, of the electrons alone, at long wavelengths", "program": "our DFT code", "structure_from": "r²SCAN0", "calculation": "the dielectric response", "qualified_as": {"refractive index": "not at the measured wavelength"}, "values": {"refractive index": 1.33}, "details": {"refractive index": "a mean over directions, with 1.34 along a, 1.33 across it in the plane of a and b, and 1.34 normal to that of the calculated P2_1/c cell"}, "vCPU_hours": 7.9, "longest_run": "Our DFT code, r²SCAN0 DFPT Γ-point phonons with their ground state (20 atoms, 24 k-points): 23 min on 16 vCPUs (AMD EPYC)"}, {"method": "r²SCANh, of the electrons alone, at long wavelengths", "program": "our DFT code", "structure_from": "r²SCANh", "calculation": "the dielectric response", "qualified_as": {"refractive index": "not at the measured wavelength"}, "values": {"refractive index": 1.35}, "vCPU_hours": 8.7, "longest_run": "Our DFT code, r²SCANh DFPT Γ-point phonons with their ground state (20 atoms, 18 k-points): 26 min on 16 vCPUs (Intel Xeon)"}]}}